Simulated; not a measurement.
{"formula": "Fe3C", "space_group": "Pnma", "property": "heat capacity and entropy", "units": {"heat capacity": "J/(K·mol of atoms)", "standard entropy": "J/(K·mol of atoms)"}, "notes": ["A measured heat capacity is at constant pressure, and so tends to lie above one at constant volume. It also includes any share of the spins and of the conduction electrons.", "A measured entropy includes any share of the spins and of the conduction electrons, and what expansion adds, which a value at a fixed volume leaves out.", "The starting structure is a measured one from the Crystallography Open Database, with 16 atoms in the primitive cell.", "Each ground state has the lowest of a few collinear magnetic orders, which needn't be the real crystal's.", "A method without structure_from relaxed the crystal itself. Its time sums all of its runs on this crystal, with any search of magnetic orders. A method with structure_from starts from that ground state, whose runs its time leaves out, and so does one with relaxed_again_from, which then relaxes the crystal by its own method. Runs on elements and free atoms, which many crystals share, are mostly left out too. Machines differ, so like runs' times can differ severalfold. K-points are counted before symmetry."], "measured": [{"quantity": "heat capacity", "value": 26.48, "conditions": "at 298 K, from a thermochemical table", "source": "quoted by the CRC Handbook of Chemistry and Physics, 2000"}, {"quantity": "standard entropy", "value": 26.15, "conditions": "at 298 K", "source": "quoted by the CRC Handbook of Chemistry and Physics, 2000"}], "calculated": {"learned potentials": [{"method": "PET-OMat, quasi-harmonic to first order, at constant pressure, on a structure that the potential relaxed and DFT didn't, at 300 K", "program": "the learned potential PET-OMat", "relaxed_again_from": "r²SCAN", "calculation": "quasi-harmonic phonons in a learned potential", "values": {"heat capacity": 22.0}, "minus_measured": {"heat capacity": -4.5}, "vCPU_hours": 0.18, "longest_run": "The learned potential PET-OMat, relaxation, and quasi-harmonic phonons in supercells (16-atom unit cell): 2.5 min on 4 vCPUs (AMD EPYC)"}], "GGAs": [{"method": "PBEsol, quasi-harmonic to first order, at constant pressure, with the electrons' part, if any, at 300 K, on the crystal relaxed again in that", "program": "The DFT code; the learned potential PET-OMat", "relaxed_again_from": "r²SCAN", "calculation": "quasi-harmonic phonons", "magnetic_order_of_its_ground_state": "ferromagnetic", "notes": ["Learned potentials only chose its wavevectors and screened its stability."], "values": {"heat capacity": 21.6}, "minus_measured": {"heat capacity": -4.9}, "vCPU_hours": 62, "longest_run": "PBEsol single point (32 atoms, 100 k-points, spin-polarised): 8.1 min on 16 vCPUs (Intel Xeon)"}]}, "without_a_value": [{"methods": ["quasi-harmonic phonons (functional: r2SCAN), on r²SCAN"], "why": "It ran, and gave no value of this that we count. Its report says: The expansion isn't settled, since its modes vary too much over the zone: a set of wavevectors and a finer one give mean linear coefficients of 7.5 and 10.9 × 10⁻⁶/K."}, {"methods": ["quasi-harmonic phonons in a learned potential (potential: PET-MAD), on r²SCAN"], "why": "Our set-up doesn't run it: PET-MAD learned from calculations without spin."}, {"methods": ["quasi-harmonic phonons in a learned potential (potential: PET-OMAD), on r²SCAN"], "why": "Our set-up doesn't run it: PET-OMAD learned from calculations without spin."}]}